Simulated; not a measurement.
{"formula": "TiO2", "space_group": "I4_1/amd", "property": "cell", "units": {"volume": "Å³ per atom", "a": "Å", "c": "Å"}, "notes": ["The measured volume is a single paper's, mostly at room temperature, and other papers' can differ from it by 1 or 2%.", "A calculated cell leaves out zero-point and thermal expansion, unless its method names them.", "The starting structure is a measured one from the Crystallography Open Database, with 6 atoms in the primitive cell.", "A method without structure_from relaxed the crystal itself. Its time sums all of its runs on this crystal, with any search of magnetic orders. A method with structure_from starts from that ground state, whose runs its time leaves out, and so does one with relaxed_again_from, which then relaxes the crystal by its own method. Runs on elements and free atoms, which many crystals share, are mostly left out too. Machines differ, so like runs' times can differ severalfold. K-points are counted before symmetry."], "measured": [{"quantity": "volume", "value": 11.37, "conditions": "at 298 K", "source": "Rezaee et al., CrystEngComm, 2011; COD 7206075"}, {"quantity": "a", "value": 3.785, "conditions": "at 298 K", "source": "Rezaee et al., CrystEngComm, 2011; COD 7206075"}, {"quantity": "c", "value": 9.52, "conditions": "at 298 K", "source": "Rezaee et al., CrystEngComm, 2011; COD 7206075"}], "calculated": {"the local density approximation": [{"method": "LDA", "program": "our DFT code", "values": {"volume": 11.02, "a": 3.74, "c": 9.455}, "minus_measured": {"volume": -0.35, "a": -0.045, "c": -0.065}, "volume_above_measured_percent": -3.0, "vCPU_hours": 0.02, "longest_run": "Our DFT code, LDA relaxation (6 atoms, 147 k-points, 7 steps): 4 s on 4 vCPUs (AMD EPYC)"}], "GGAs": [{"method": "AM05", "program": "VASP 6.6.1", "values": {"volume": 11.35, "a": 3.769, "c": 9.586}, "minus_measured": {"volume": -0.02, "a": -0.016, "c": 0.066}, "volume_above_measured_percent": -0.2}, {"method": "BLYP", "program": "our DFT code", "values": {"volume": 11.96, "a": 3.819, "c": 9.84}, "minus_measured": {"volume": 0.59, "a": 0.034, "c": 0.32}, "volume_above_measured_percent": 5.3, "vCPU_hours": 0.02, "longest_run": "Our DFT code, BLYP relaxation (6 atoms, 147 k-points, 7 steps): 4 s on 4 vCPUs (AMD EPYC)"}, {"method": "PBE", "program": "our DFT code", "values": {"volume": 11.67, "a": 3.799, "c": 9.701}, "minus_measured": {"volume": 0.3, "a": 0.014, "c": 0.181}, "volume_above_measured_percent": 2.7, "vCPU_hours": 0.023, "longest_run": "Our DFT code, PBE relaxation (6 atoms, 147 k-points, 7 steps): 6 s on 4 vCPUs (AMD EPYC)"}, {"method": "PBEsol", "program": "our DFT code", "values": {"volume": 11.31, "a": 3.77, "c": 9.553}, "minus_measured": {"volume": -0.06, "a": -0.015, "c": 0.033}, "volume_above_measured_percent": -0.5, "vCPU_hours": 0.021, "longest_run": "Our DFT code, PBEsol relaxation (6 atoms, 147 k-points, 6 steps): 5 s on 4 vCPUs (AMD EPYC)"}, {"method": "revPBE", "program": "our DFT code", "values": {"volume": 11.87, "a": 3.817, "c": 9.775}, "minus_measured": {"volume": 0.5, "a": 0.032, "c": 0.255}, "volume_above_measured_percent": 4.4, "vCPU_hours": 0.021, "longest_run": "Our DFT code, revPBE relaxation (6 atoms, 147 k-points, 7 steps): 5 s on 4 vCPUs (AMD EPYC)"}, {"method": "RPBE", "program": "our DFT code", "values": {"volume": 11.94, "a": 3.824, "c": 9.803}, "minus_measured": {"volume": 0.57, "a": 0.039, "c": 0.283}, "volume_above_measured_percent": 5.1, "vCPU_hours": 0.022, "longest_run": "Our DFT code, RPBE relaxation (6 atoms, 147 k-points, 7 steps): 5 s on 4 vCPUs (AMD EPYC)"}], "GGAs with dispersion forces": [{"method": "BEEF-vdW", "program": "VASP 6.6.1", "values": {"volume": 11.76, "a": 3.811, "c": 9.716}, "minus_measured": {"volume": 0.39, "a": 0.026, "c": 0.196}, "volume_above_measured_percent": 3.5}, {"method": "optB86b-vdW", "program": "VASP 6.6.1", "values": {"volume": 11.45, "a": 3.794, "c": 9.543}, "minus_measured": {"volume": 0.08, "a": 0.009, "c": 0.023}, "volume_above_measured_percent": 0.7}, {"method": "optB88-vdW", "program": "VASP 6.6.1", "values": {"volume": 11.54, "a": 3.8, "c": 9.589}, "minus_measured": {"volume": 0.17, "a": 0.015, "c": 0.069}, "volume_above_measured_percent": 1.5}, {"method": "PBE+D3", "program": "our DFT code", "values": {"volume": 11.44, "a": 3.788, "c": 9.569}, "minus_measured": {"volume": 0.07, "a": 0.003, "c": 0.049}, "volume_above_measured_percent": 0.7, "vCPU_hours": 0.021, "longest_run": "Our DFT code, PBE+D3 relaxation (6 atoms, 147 k-points, 6 steps): 6 s on 4 vCPUs (AMD EPYC)"}, {"method": "rev-vdW-DF2", "program": "VASP 6.6.1", "values": {"volume": 11.48, "a": 3.793, "c": 9.571}, "minus_measured": {"volume": 0.11, "a": 0.008, "c": 0.051}, "volume_above_measured_percent": 1.0}, {"method": "revPBE+D3", "program": "our DFT code", "values": {"volume": 11.41, "a": 3.795, "c": 9.502}, "minus_measured": {"volume": 0.04, "a": 0.01, "c": -0.018}, "volume_above_measured_percent": 0.4, "vCPU_hours": 0.024, "longest_run": "Our DFT code, revPBE+D3 relaxation (6 atoms, 147 k-points, 5 steps): 5 s on 4 vCPUs (AMD EPYC)"}, {"method": "rVV10", "program": "VASP 6.6.1", "values": {"volume": 11.75, "a": 3.817, "c": 9.681}, "minus_measured": {"volume": 0.38, "a": 0.032, "c": 0.161}, "volume_above_measured_percent": 3.4}, {"method": "vdW-DF-cx", "program": "VASP 6.6.1", "values": {"volume": 11.36, "a": 3.788, "c": 9.5}, "minus_measured": {"volume": -0.01, "a": 0.003, "c": -0.02}, "volume_above_measured_percent": -0.1}, {"method": "vdW-DF2", "program": "VASP 6.6.1", "values": {"volume": 12.12, "a": 3.845, "c": 9.837}, "minus_measured": {"volume": 0.75, "a": 0.06, "c": 0.317}, "volume_above_measured_percent": 6.6}, {"method": "vdW-DF3-opt2", "program": "VASP 6.6.1", "values": {"volume": 11.43, "a": 3.789, "c": 9.554}, "minus_measured": {"volume": 0.06, "a": 0.004, "c": 0.034}, "volume_above_measured_percent": 0.6}], "meta-GGAs": [{"method": "LAK", "program": "VASP 6.6.1", "values": {"volume": 11.63, "a": 3.793, "c": 9.701}, "minus_measured": {"volume": 0.26, "a": 0.008, "c": 0.181}, "volume_above_measured_percent": 2.3}, {"method": "MS2", "program": "VASP 6.6.1", "values": {"volume": 11.42, "a": 3.781, "c": 9.583}, "minus_measured": {"volume": 0.05, "a": -0.004, "c": 0.063}, "volume_above_measured_percent": 0.5}, {"method": "revTPSS", "program": "VASP 6.6.1", "values": {"volume": 11.53, "a": 3.8, "c": 9.582}, "minus_measured": {"volume": 0.16, "a": 0.015, "c": 0.062}, "volume_above_measured_percent": 1.4}, {"method": "r²SCAN", "program": "our DFT code", "values": {"volume": 11.4, "a": 3.778, "c": 9.583}, "minus_measured": {"volume": 0.03, "a": -0.007, "c": 0.063}, "volume_above_measured_percent": 0.3, "vCPU_hours": 0.027, "longest_run": "Our DFT code, r²SCAN single point (6 atoms, 576 k-points): 6 s on 4 vCPUs (Intel Xeon)"}, {"method": "r²SCAN+D3", "program": "our DFT code", "values": {"volume": 11.31, "a": 3.773, "c": 9.531}, "minus_measured": {"volume": -0.06, "a": -0.012, "c": 0.011}, "volume_above_measured_percent": -0.5, "vCPU_hours": 0.027, "longest_run": "Our DFT code, r²SCAN+D3 relaxation (6 atoms, 147 k-points, 5 steps): 6 s on 4 vCPUs (AMD EPYC)"}, {"method": "r²SCAN+D4", "program": "our DFT code", "values": {"volume": 11.32, "a": 3.771, "c": 9.553}, "minus_measured": {"volume": -0.05, "a": -0.014, "c": 0.033}, "volume_above_measured_percent": -0.4, "vCPU_hours": 0.022, "longest_run": "Our DFT code, r²SCAN+D4 relaxation (6 atoms, 147 k-points, 6 steps): 5 s on 4 vCPUs (AMD EPYC)"}, {"method": "r²SCAN+rVV10", "program": "our DFT code", "values": {"volume": 11.32, "a": 3.776, "c": 9.529}, "minus_measured": {"volume": -0.05, "a": -0.009, "c": 0.009}, "volume_above_measured_percent": -0.4, "vCPU_hours": 0.022, "longest_run": "Our DFT code, r²SCAN+rVV10 relaxation (6 atoms, 147 k-points, 6 steps): 5 s on 4 vCPUs (AMD EPYC)"}, {"method": "SCAN", "program": "VASP 6.6.1", "values": {"volume": 11.33, "a": 3.776, "c": 9.536}, "minus_measured": {"volume": -0.04, "a": -0.009, "c": 0.016}, "volume_above_measured_percent": -0.3}], "hybrid functionals": [{"method": "B3LYP", "program": "our DFT code", "values": {"volume": 11.56, "a": 3.781, "c": 9.708}, "minus_measured": {"volume": 0.19, "a": -0.004, "c": 0.188}, "volume_above_measured_percent": 1.7, "vCPU_hours": 0.28, "longest_run": "Our DFT code, B3LYP relaxation (6 atoms, 75 k-points, 6 steps): 38 s on 16 vCPUs (Intel Xeon)"}, {"method": "HSE06", "program": "our DFT code", "values": {"volume": 11.3, "a": 3.761, "c": 9.588}, "minus_measured": {"volume": -0.07, "a": -0.024, "c": 0.068}, "volume_above_measured_percent": -0.6, "vCPU_hours": 0.22, "longest_run": "Our DFT code, HSE06 single point with band energies (6 atoms, 147 k-points, bands at 2 k-points): 23 s on 16 vCPUs (AMD EPYC)"}, {"method": "HSE06+D3", "program": "our DFT code", "values": {"volume": 11.08, "a": 3.746, "c": 9.47}, "minus_measured": {"volume": -0.29, "a": -0.039, "c": -0.05}, "volume_above_measured_percent": -2.5, "vCPU_hours": 0.13, "longest_run": "Our DFT code, HSE06 single point with band energies (6 atoms, 147 k-points, bands at 3 k-points): 12 s on 16 vCPUs (AMD EPYC)"}, {"method": "HSEsol", "program": "our DFT code", "values": {"volume": 11.07, "a": 3.74, "c": 9.498}, "minus_measured": {"volume": -0.3, "a": -0.045, "c": -0.022}, "volume_above_measured_percent": -2.6, "vCPU_hours": 0.51, "longest_run": "Our DFT code, HSEsol relaxation (6 atoms, 75 k-points, 5 steps): 93 s on 16 vCPUs (AMD EPYC)"}, {"method": "PBE0", "program": "our DFT code", "values": {"volume": 11.29, "a": 3.76, "c": 9.582}, "minus_measured": {"volume": -0.08, "a": -0.025, "c": 0.062}, "volume_above_measured_percent": -0.7, "vCPU_hours": 0.23, "longest_run": "Our DFT code, PBE0 relaxation (6 atoms, 75 k-points, 5 steps): 32 s on 16 vCPUs (Intel Xeon)"}, {"method": "r²SCAN0", "program": "our DFT code", "values": {"volume": 11.17, "a": 3.75, "c": 9.529}, "minus_measured": {"volume": -0.2, "a": -0.035, "c": 0.009}, "volume_above_measured_percent": -1.7, "vCPU_hours": 0.25, "longest_run": "Our DFT code, r²SCAN0 relaxation (6 atoms, 75 k-points, 6 steps): 36 s on 16 vCPUs (Intel Xeon)"}, {"method": "r²SCANh", "program": "our DFT code", "values": {"volume": 11.3, "a": 3.766, "c": 9.562}, "minus_measured": {"volume": -0.07, "a": -0.019, "c": 0.042}, "volume_above_measured_percent": -0.6, "vCPU_hours": 0.2, "longest_run": "Our DFT code, r²SCANh relaxation (6 atoms, 75 k-points, 5 steps): 32 s on 16 vCPUs (Intel Xeon)"}]}, "without_a_value": [{"methods": ["r²SCAN-L in VASP"], "why": "Our set-up doesn't run it."}, {"methods": ["OFR2 in VASP"], "why": "Our set-up doesn't run it."}]}